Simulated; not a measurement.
{"formula": "NbF5", "space_group": "C2/m", "property": "formation and cohesive energy", "units": {"formation energy": "eV per atom", "cohesive energy": "eV per atom"}, "notes": ["A measured enthalpy of formation is usually for about 298 K, and from the elements in their standard states. It includes zero-point motion and the heat that the compound and its elements take up from 0 K, which a calculated formation energy leaves out.", "The starting structure is a calculated one from the Materials Project, with 24 atoms in the primitive cell.", "A method without structure_from relaxed the crystal itself. Its time sums all of its runs on this crystal, with any search of magnetic orders. A method with structure_from starts from that ground state, whose runs its time leaves out, and so does one with relaxed_again_from, which then relaxes the crystal by its own method. Runs on elements and free atoms, which many crystals share, are mostly left out too. Machines differ, so like runs' times can differ severalfold. K-points are counted before symmetry."], "caution": "Some of these results are doubtful; see the notes after them.", "measured": [{"quantity": "enthalpy of formation", "value": -3.133, "conditions": "at 298 K, by fluorine combustion calorimetry, taken here to be of the form with space group C2/m", "source": "assessed by Capelli and Konings, Journal of Fluorine Chemistry, 2018"}, {"quantity": "cohesive energy", "value": 5.07, "conditions": "as an enthalpy, which we made from the first enthalpy of formation above and the elements' measured enthalpies of atomisation at 298 K", "source": "for the elements, McBride et al., NASA Glenn Coefficients for Calculating Thermodynamic Properties of Individual Species, 2002; Cox et al., CODATA Key Values for Thermodynamics, 1989", "remark": "Vibrations, and the free atoms' spin–orbit coupling, usually put such a value below the cohesive energy that is calculated without them, most of all with light or with heavy elements."}], "calculated": {"learned potentials": [{"method": "MACE-MPA-0 (a learned potential that was trained on PBE), at its own relaxed structure and not DFT's", "program": "UPET 0.3.1; MACE 0.3.16; ASE 3.30", "values": {"formation energy": -2.983}, "minus_measured": {"formation energy": 0.15}, "vCPU_hours": 0.51, "longest_run": "The learned potentials MACE-MPA-0, PET-MAD, PET-OMat and PET-OMATPES, relaxation in each (24 atoms): 74 s on 4 vCPUs (AMD EPYC)", "time_is_shared_with": ["PET-MAD", "PET-OMATPES", "PET-OMat"]}, {"method": "PET-MAD (a learned potential that was trained on r²SCAN), at its own relaxed structure and not DFT's", "program": "UPET 0.3.1; MACE 0.3.16; ASE 3.30", "values": {"formation energy": -3.332}, "minus_measured": {"formation energy": -0.199}, "vCPU_hours": 0.51, "longest_run": "The learned potentials MACE-MPA-0, PET-MAD, PET-OMat and PET-OMATPES, relaxation in each (24 atoms): 74 s on 4 vCPUs (AMD EPYC)", "time_is_shared_with": ["PET-OMATPES", "PET-OMat", "MACE-MPA-0"]}, {"method": "PET-OMat (a learned potential that was trained on PBE), at its own relaxed structure and not DFT's", "program": "UPET 0.3.1; MACE 0.3.16; ASE 3.30", "values": {"formation energy": -2.978}, "minus_measured": {"formation energy": 0.155}, "vCPU_hours": 0.51, "longest_run": "The learned potentials MACE-MPA-0, PET-MAD, PET-OMat and PET-OMATPES, relaxation in each (24 atoms): 74 s on 4 vCPUs (AMD EPYC)", "time_is_shared_with": ["PET-MAD", "PET-OMATPES", "MACE-MPA-0"]}, {"method": "PET-OMATPES (a learned potential that was trained on r²SCAN), at its own relaxed structure and not DFT's", "program": "UPET 0.3.1; MACE 0.3.16; ASE 3.30", "values": {"formation energy": -3.191}, "minus_measured": {"formation energy": -0.058}, "vCPU_hours": 0.51, "longest_run": "The learned potentials MACE-MPA-0, PET-MAD, PET-OMat and PET-OMATPES, relaxation in each (24 atoms): 74 s on 4 vCPUs (AMD EPYC)", "time_is_shared_with": ["PET-MAD", "PET-OMat", "MACE-MPA-0"]}], "the local density approximation": [{"method": "LDA", "program": "our DFT code", "notes": ["Its PAW files were made for PBE, and in tests two programs' LDA formation energies typically differed by 0.01 eV per atom, and by 0.02 in oxides."], "values": {"formation energy": -3.291}, "minus_measured": {"formation energy": -0.158}, "vCPU_hours": 0.2, "longest_run": "Our DFT code, LDA single point (24 atoms, 36 k-points, spin-polarised): 23 s on 4 vCPUs (AMD EPYC)"}], "GGAs": [{"method": "BLYP", "program": "our DFT code", "caution": "Some of these results are doubtful; see the notes after them.", "values": {"formation energy": -3.244}, "minus_measured": {"formation energy": -0.111}, "vCPU_hours": 1.2, "longest_run": "Our DFT code, BLYP relaxation, unconverged (24 atoms, 36 k-points, 30 steps): 3.6 min on 16 vCPUs (Intel Xeon)"}, {"method": "PBE", "program": "VASP 6.6.1", "caution": "Some of these results are doubtful; see the notes after them.", "values": {"formation energy": -3.12}, "minus_measured": {"formation energy": 0.013}}, {"method": "PBE", "program": "our DFT code", "caution": "Some of these results are doubtful; see the notes after them.", "values": {"formation energy": -3.117}, "minus_measured": {"formation energy": 0.016}, "vCPU_hours": 0.23, "longest_run": "Our DFT code, PBE relaxation (24 atoms, 36 k-points, 14 steps): 20 s on 16 vCPUs (Intel Xeon)"}, {"method": "PBEsol", "program": "our DFT code", "caution": "Some of these results are doubtful; see the notes after them.", "values": {"formation energy": -3.108}, "minus_measured": {"formation energy": 0.025}, "vCPU_hours": 0.28, "longest_run": "Our DFT code, PBEsol single point (24 atoms, 36 k-points, spin-polarised): 26 s on 4 vCPUs (AMD EPYC)"}, {"method": "PBEsol", "program": "VASP 6.6.1", "caution": "Some of these results are doubtful; see the notes after them.", "values": {"formation energy": -3.111}, "minus_measured": {"formation energy": 0.022}}, {"method": "revPBE", "program": "our DFT code", "caution": "Some of these results are doubtful; see the notes after them.", "values": {"formation energy": -3.055}, "minus_measured": {"formation energy": 0.078}, "vCPU_hours": 0.35, "longest_run": "Our DFT code, revPBE relaxation (24 atoms, 36 k-points, 19 steps): 41 s on 16 vCPUs (AMD EPYC)"}, {"method": "RPBE", "program": "our DFT code", "caution": "Some of these results are doubtful; see the notes after them.", "values": {"formation energy": -3.065}, "minus_measured": {"formation energy": 0.068}, "vCPU_hours": 0.34, "longest_run": "Our DFT code, RPBE relaxation (24 atoms, 36 k-points, 18 steps): 30 s on 16 vCPUs (Intel Xeon)"}], "GGAs with dispersion forces": [{"method": "BEEF-vdW", "program": "VASP 6.6.1", "values": {"formation energy": -3.204}, "minus_measured": {"formation energy": -0.071}}, {"method": "optB86b-vdW", "program": "VASP 6.6.1", "values": {"formation energy": -3.201}, "minus_measured": {"formation energy": -0.068}}, {"method": "optB88-vdW", "program": "VASP 6.6.1", "values": {"formation energy": -3.264}, "minus_measured": {"formation energy": -0.131}}, {"method": "PBE+D3", "program": "our DFT code", "values": {"formation energy": -3.066}, "minus_measured": {"formation energy": 0.067}, "vCPU_hours": 0.21, "longest_run": "Our DFT code, PBE+D3 single point (24 atoms, 36 k-points, spin-polarised): 15 s on 4 vCPUs (AMD EPYC)"}, {"method": "rev-vdW-DF2", "program": "VASP 6.6.1", "values": {"formation energy": -3.182}, "minus_measured": {"formation energy": -0.049}}, {"method": "revPBE+D3", "program": "our DFT code", "values": {"formation energy": -2.946}, "minus_measured": {"formation energy": 0.187}, "vCPU_hours": 0.28, "longest_run": "Our DFT code, revPBE+D3 relaxation (24 atoms, 36 k-points, 9 steps): 19 s on 16 vCPUs (Intel Xeon)"}, {"method": "rVV10", "program": "VASP 6.6.1", "values": {"formation energy": -3.217}, "minus_measured": {"formation energy": -0.084}}, {"method": "vdW-DF-cx", "program": "VASP 6.6.1", "values": {"formation energy": -3.149}, "minus_measured": {"formation energy": -0.016}}, {"method": "vdW-DF2", "program": "VASP 6.6.1", "values": {"formation energy": -3.35}, "minus_measured": {"formation energy": -0.217}}, {"method": "vdW-DF3-opt2", "program": "VASP 6.6.1", "values": {"formation energy": -3.208}, "minus_measured": {"formation energy": -0.075}}, {"method": "BEEF-vdW, with its ensemble's spread", "program": "VASP 6.6.1", "relaxed_again_from": "r²SCAN+rVV10", "uncertainty_of_the_calculation": {"formation energy": 0.2}, "values": {"formation energy": -3.204}, "minus_measured": {"formation energy": -0.071}}], "meta-GGAs": [{"method": "LAK", "program": "VASP 6.6.1", "values": {"formation energy": -3.447}, "minus_measured": {"formation energy": -0.314}}, {"method": "MS2", "program": "VASP 6.6.1", "values": {"formation energy": -3.042}, "minus_measured": {"formation energy": 0.091}}, {"method": "OFR2", "program": "VASP 6.6.1", "notes": ["In our tests this functional took one or more elements, which it isn't run on, to energies that seem too low by over 0.1 eV per atom. A compound could do the same."], "values": {"formation energy": -3.092}, "minus_measured": {"formation energy": 0.041}}, {"method": "r²SCAN", "program": "our DFT code", "values": {"formation energy": -3.339, "cohesive energy": 5.14}, "minus_measured": {"formation energy": -0.206, "cohesive energy": 0.07}, "vCPU_hours": 0.28, "longest_run": "Our DFT code, r²SCAN relaxation (24 atoms, 36 k-points, 7 steps): 14 s on 16 vCPUs (AMD EPYC)"}, {"method": "r²SCAN", "program": "VASP 6.6.1", "values": {"formation energy": -3.353, "cohesive energy": 5.12}, "minus_measured": {"formation energy": -0.22, "cohesive energy": 0.05}}, {"method": "r²SCAN", "program": "ABINIT 10.8.3", "notes": ["With this program's PAW files, the formation energies of some oxides, nitrides and fluorides lay 0.04 to 0.07 eV per atom from another program's in tests."], "values": {"formation energy": -3.333}, "minus_measured": {"formation energy": -0.2}}, {"method": "r²SCAN+D3", "program": "our DFT code", "values": {"formation energy": -3.325}, "minus_measured": {"formation energy": -0.192}, "vCPU_hours": 0.25, "longest_run": "Our DFT code, r²SCAN+D3 single point with band energies (24 atoms, 36 k-points, bands at 90 k-points): 14 s on 16 vCPUs (Intel Xeon)"}, {"method": "r²SCAN+D4", "program": "our DFT code", "values": {"formation energy": -3.356}, "minus_measured": {"formation energy": -0.223}, "vCPU_hours": 0.23, "longest_run": "Our DFT code, r²SCAN+D4 relaxation (24 atoms, 36 k-points, 8 steps): 13 s on 16 vCPUs (Intel Xeon)"}, {"method": "r²SCAN+rVV10", "program": "our DFT code", "values": {"formation energy": -3.36, "cohesive energy": 5.23}, "minus_measured": {"formation energy": -0.227, "cohesive energy": 0.16}, "vCPU_hours": 0.25, "longest_run": "Our DFT code, r²SCAN+rVV10 relaxation (24 atoms, 128 k-points, 2 steps): 13 s on 16 vCPUs (Intel Xeon)"}, {"method": "r²SCAN-L", "program": "VASP 6.6.1", "notes": ["In our tests this functional took one or more elements, which it isn't run on, to energies that seem too low by over 0.1 eV per atom. A compound could do the same."], "values": {"formation energy": -3.199}, "minus_measured": {"formation energy": -0.066}}, {"method": "SCAN", "program": "VASP 6.6.1", "values": {"formation energy": -3.352}, "minus_measured": {"formation energy": -0.219}}], "hybrid functionals": [{"method": "B3LYP", "program": "our DFT code", "caution": "Some of these results are doubtful; see the notes after them.", "values": {"formation energy": -3.373}, "minus_measured": {"formation energy": -0.24}, "vCPU_hours": 1.2, "longest_run": "Our DFT code, B3LYP relaxation (24 atoms, 12 k-points, 18 steps): 1.9 min on 16 vCPUs (AMD EPYC)"}, {"method": "HSE06", "program": "our DFT code", "caution": "Some of these results are doubtful; see the notes after them.", "values": {"formation energy": -3.238}, "minus_measured": {"formation energy": -0.105}, "vCPU_hours": 0.88, "longest_run": "Our DFT code, HSE06 relaxation (24 atoms, 12 k-points, 11 steps): 77 s on 16 vCPUs (AMD EPYC)"}, {"method": "HSE06", "program": "VASP 6.6.1", "caution": "Some of these results are doubtful; see the notes after them.", "values": {"formation energy": -3.234}, "minus_measured": {"formation energy": -0.101}}, {"method": "HSE06+D3", "program": "our DFT code", "values": {"formation energy": -3.147}, "minus_measured": {"formation energy": -0.014}, "vCPU_hours": 0.52, "longest_run": "Our DFT code, HSE06+D3 relaxation (24 atoms, 12 k-points, 8 steps): 38 s on 16 vCPUs (AMD EPYC)"}, {"method": "HSEsol", "program": "our DFT code", "caution": "Some of these results are doubtful; see the notes after them.", "values": {"formation energy": -3.242}, "minus_measured": {"formation energy": -0.109}, "vCPU_hours": 10, "longest_run": "Our DFT code, HSEsol relaxation (24 atoms, 12 k-points, 32 steps): 36 min on 16 vCPUs (AMD EPYC)"}, {"method": "PBE0", "program": "our DFT code", "caution": "Some of these results are doubtful; see the notes after them.", "values": {"formation energy": -3.252}, "minus_measured": {"formation energy": -0.119}, "vCPU_hours": 0.97, "longest_run": "Our DFT code, PBE0 relaxation (24 atoms, 12 k-points, 12 steps): 69 s on 16 vCPUs (AMD EPYC)"}, {"method": "r²SCAN0", "program": "our DFT code", "values": {"formation energy": -3.417}, "minus_measured": {"formation energy": -0.284}, "vCPU_hours": 0.67, "longest_run": "Our DFT code, r²SCAN0 relaxation (24 atoms, 12 k-points, 8 steps): 36 s on 16 vCPUs (AMD EPYC)"}, {"method": "r²SCANh", "program": "our DFT code", "values": {"formation energy": -3.369}, "minus_measured": {"formation energy": -0.236}, "vCPU_hours": 0.57, "longest_run": "Our DFT code, r²SCANh relaxation (24 atoms, 12 k-points, 7 steps): 28 s on 16 vCPUs (AMD EPYC)"}], "the RPA": [{"method": "RPA", "program": "VASP 6.6.1", "structure_from": "r²SCAN+rVV10", "uncertainty_of_the_calculation": {"formation energy": 0.03, "cohesive energy": 0.07}, "notes": ["The RPA's orbitals, r²SCAN's and not PBEsol's, were chosen here partly because they matched measured energies and volumes slightly better, in tests that may have included this crystal."], "values": {"formation energy": -3.08, "cohesive energy": 4.84}, "minus_measured": {"formation energy": 0.05, "cohesive energy": -0.23}}], "quantum Monte Carlo and coupled clusters": [{"method": "diffusion Monte Carlo", "program": "QMCPACK 4.4.0; Quantum ESPRESSO 7.5", "structure_from": "r²SCAN+rVV10", "uncertainty_of_the_calculation": {"cohesive energy": 0.08}, "notes": ["In our tests, compounds of Nb, Mo, Rh, Pd, W and Pt were bound too weakly, by up to 1.5 eV for each such atom, so the cohesive energy of NbF₅ may be up to 0.25 eV per atom too low, beyond its error."], "values": {"cohesive energy": 5.09}, "minus_measured": {"cohesive energy": 0.02}}]}, "without_a_value": [{"methods": ["AM05 in VASP"], "why": "It gave no result. The electrons did not reach self-consistency."}, {"methods": ["revTPSS in VASP"], "why": "It gave no result. The structure did not settle into a minimum."}, {"methods": ["AFQMC on cohesion"], "why": "Our set-up doesn't run it: Its cell has over 96 electrons to be walked, which is too many for the memory that a run is given here, in the larger basis that a cohesive energy needs."}], "notes_on_the_results": {"notes_on_several_methods": [{"methods": ["BLYP", "PBE", "PBEsol", "revPBE", "RPBE", "B3LYP", "HSE06", "HSEsol", "PBE0"], "note": "Its relaxation moved far from the starting structure, so its bonding may differ from the real crystal's."}, {"methods": ["BLYP", "PBE", "PBEsol", "revPBE", "RPBE", "B3LYP", "HSE06", "HSEsol", "PBE0"], "note": "Its layers, chains or molecules are all but unbound in this functional, so its volume probably depends on where the relaxation stopped."}]}}